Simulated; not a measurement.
{"formula": "Bi3O4Cl", "space_group": "C2/c", "property": "cell", "units": {"volume": "Å³ per atom", "a": "Å", "b": "Å", "c": "Å", "β": "degrees"}, "notes": ["The measured volume is a single paper's, mostly at room temperature, and other papers' can differ from it by 1 or 2%.", "A calculated cell leaves out zero-point and thermal expansion, unless its method names them.", "The starting structure is a measured one from the Crystallography Open Database, with 16 atoms in the primitive cell.", "The measured cell has been carried to the calculated one's setting, which needn't be its paper's.", "A method without structure_from relaxed the crystal itself. Its time sums all of its runs on this crystal, with any search of magnetic orders. A method with structure_from starts from that ground state, whose runs its time leaves out, and so does one with relaxed_again_from, which then relaxes the crystal by its own method. Runs on elements and free atoms, which many crystals share, are mostly left out too. Machines differ, so like runs' times can differ severalfold. K-points are counted before symmetry."], "measured": [{"quantity": "volume", "value": 18.66, "conditions": "at an unlisted temperature", "source": "Zeitschrift für Kristallographie - New Crystal Structures 213, 695, 1998; COD 8101670"}, {"quantity": "a", "value": 19.281, "conditions": "at an unlisted temperature", "source": "Zeitschrift für Kristallographie - New Crystal Structures 213, 695, 1998; COD 8101670"}, {"quantity": "b", "value": 5.648, "conditions": "at an unlisted temperature", "source": "Zeitschrift für Kristallographie - New Crystal Structures 213, 695, 1998; COD 8101670"}, {"quantity": "c", "value": 5.695, "conditions": "at an unlisted temperature", "source": "Zeitschrift für Kristallographie - New Crystal Structures 213, 695, 1998; COD 8101670"}, {"quantity": "β", "value": 105.65, "conditions": "at an unlisted temperature", "source": "Zeitschrift für Kristallographie - New Crystal Structures 213, 695, 1998; COD 8101670"}], "calculated": {"the local density approximation": [{"method": "LDA", "program": "our DFT code", "values": {"volume": 16.58}, "minus_measured": {"volume": -2.08}, "volume_above_measured_percent": -11.2, "vCPU_hours": 0.15, "longest_run": "Our DFT code, LDA relaxation (16 atoms, 32 k-points, 9 steps): 14 s on 4 vCPUs (AMD EPYC)", "notes_on_the_results": {"notes": ["Its relaxed structure has space group P4/mmm."]}}], "GGAs": [{"method": "AM05", "program": "VASP 6.6.1", "values": {"volume": 19.04, "a": 19.399, "b": 5.717, "c": 5.739, "β": 106.82}, "minus_measured": {"volume": 0.38, "a": 0.118, "b": 0.069, "c": 0.044, "β": 1.17}, "volume_above_measured_percent": 2.0}, {"method": "BLYP", "program": "our DFT code", "values": {"volume": 21.41, "a": 20.481, "b": 5.913, "c": 5.951, "β": 108.13}, "minus_measured": {"volume": 2.75, "a": 1.2, "b": 0.265, "c": 0.256, "β": 2.48}, "volume_above_measured_percent": 14.7, "vCPU_hours": 0.12, "longest_run": "Our DFT code, BLYP single point (16 atoms, 36 k-points, spin-polarised): 14 s on 4 vCPUs (AMD EPYC)"}, {"method": "PBE", "program": "VASP 6.6.1", "values": {"volume": 19.92, "a": 19.749, "b": 5.798, "c": 5.823, "β": 107.1}, "minus_measured": {"volume": 1.26, "a": 0.468, "b": 0.15, "c": 0.128, "β": 1.45}, "volume_above_measured_percent": 6.7}, {"method": "PBE", "program": "our DFT code", "values": {"volume": 19.9, "a": 19.741, "b": 5.795, "c": 5.822, "β": 107.01}, "minus_measured": {"volume": 1.24, "a": 0.46, "b": 0.147, "c": 0.127, "β": 1.36}, "volume_above_measured_percent": 6.7, "vCPU_hours": 0.11, "longest_run": "Our DFT code, PBE relaxation (16 atoms, 36 k-points, 9 steps): 14 s on 4 vCPUs (AMD EPYC)"}, {"method": "PBEsol", "program": "our DFT code", "values": {"volume": 18.38, "a": 19.136, "b": 5.663, "c": 5.676, "β": 107.02}, "minus_measured": {"volume": -0.28, "a": -0.145, "b": 0.015, "c": -0.019, "β": 1.37}, "volume_above_measured_percent": -1.5, "vCPU_hours": 0.097, "longest_run": "Our DFT code, PBEsol single point (16 atoms, 36 k-points, spin-polarised): 12 s on 4 vCPUs (AMD EPYC)"}, {"method": "PBEsol", "program": "VASP 6.6.1", "values": {"volume": 18.41, "a": 19.15, "b": 5.667, "c": 5.679, "β": 107.08}, "minus_measured": {"volume": -0.25, "a": -0.131, "b": 0.019, "c": -0.016, "β": 1.43}, "volume_above_measured_percent": -1.4}, {"method": "revPBE", "program": "our DFT code", "values": {"volume": 21.07, "a": 20.207, "b": 5.882, "c": 5.935, "β": 107.11}, "minus_measured": {"volume": 2.41, "a": 0.926, "b": 0.234, "c": 0.24, "β": 1.46}, "volume_above_measured_percent": 12.9, "vCPU_hours": 0.14, "longest_run": "Our DFT code, revPBE single point (16 atoms, 36 k-points, spin-polarised): 14 s on 4 vCPUs (AMD EPYC)"}, {"method": "RPBE", "program": "our DFT code", "values": {"volume": 21.56, "a": 20.375, "b": 5.911, "c": 5.987, "β": 106.9}, "minus_measured": {"volume": 2.9, "a": 1.094, "b": 0.263, "c": 0.292, "β": 1.25}, "volume_above_measured_percent": 15.5, "vCPU_hours": 0.17, "longest_run": "Our DFT code, RPBE relaxation (16 atoms, 36 k-points, 11 steps): 19 s on 4 vCPUs (AMD EPYC)"}], "GGAs with dispersion forces": [{"method": "BEEF-vdW", "program": "VASP 6.6.1", "values": {"volume": 20.34, "a": 19.895, "b": 5.832, "c": 5.86, "β": 106.82}, "minus_measured": {"volume": 1.68, "a": 0.614, "b": 0.184, "c": 0.165, "β": 1.17}, "volume_above_measured_percent": 9.0}, {"method": "optB86b-vdW", "program": "VASP 6.6.1", "values": {"volume": 18.65, "a": 19.252, "b": 5.69, "c": 5.697, "β": 107.01}, "minus_measured": {"volume": -0.01, "a": -0.029, "b": 0.042, "c": 0.002, "β": 1.36}, "volume_above_measured_percent": -0.1}, {"method": "optB88-vdW", "program": "VASP 6.6.1", "values": {"volume": 18.99, "a": 19.387, "b": 5.72, "c": 5.729, "β": 106.98}, "minus_measured": {"volume": 0.33, "a": 0.106, "b": 0.072, "c": 0.034, "β": 1.33}, "volume_above_measured_percent": 1.7}, {"method": "PBE+D3", "program": "our DFT code", "values": {"volume": 18.68, "a": 19.224, "b": 5.696, "c": 5.709, "β": 107.02}, "minus_measured": {"volume": 0.02, "a": -0.057, "b": 0.048, "c": 0.014, "β": 1.37}, "volume_above_measured_percent": 0.1, "vCPU_hours": 0.15, "longest_run": "Our DFT code, PBE+D3 relaxation (16 atoms, 36 k-points, 9 steps): 16 s on 4 vCPUs (AMD EPYC)"}, {"method": "rev-vdW-DF2", "program": "VASP 6.6.1", "values": {"volume": 18.82, "a": 19.323, "b": 5.703, "c": 5.713, "β": 106.96}, "minus_measured": {"volume": 0.16, "a": 0.042, "b": 0.055, "c": 0.018, "β": 1.31}, "volume_above_measured_percent": 0.8}, {"method": "revPBE+D3", "program": "our DFT code", "values": {"volume": 18.5, "a": 19.12, "b": 5.687, "c": 5.695, "β": 107.04}, "minus_measured": {"volume": -0.16, "a": -0.161, "b": 0.039, "c": 0.0, "β": 1.39}, "volume_above_measured_percent": -0.9, "vCPU_hours": 0.15, "longest_run": "Our DFT code, revPBE+D3 relaxation (16 atoms, 36 k-points, 9 steps): 15 s on 4 vCPUs (AMD EPYC)"}, {"method": "rVV10", "program": "VASP 6.6.1", "values": {"volume": 18.09}, "minus_measured": {"volume": -0.57}, "volume_above_measured_percent": -3.0, "notes_on_the_results": {"notes": ["Its relaxed structure has space group P4/mmm."]}}, {"method": "vdW-DF-cx", "program": "VASP 6.6.1", "values": {"volume": 17.24}, "minus_measured": {"volume": -1.42}, "volume_above_measured_percent": -7.6, "notes_on_the_results": {"notes": ["Its relaxed structure has space group P4/mmm."]}}, {"method": "vdW-DF2", "program": "VASP 6.6.1", "values": {"volume": 20.88, "a": 20.137, "b": 5.886, "c": 5.903, "β": 107.31}, "minus_measured": {"volume": 2.22, "a": 0.856, "b": 0.238, "c": 0.208, "β": 1.66}, "volume_above_measured_percent": 11.9}, {"method": "vdW-DF3-opt2", "program": "VASP 6.6.1", "values": {"volume": 18.6, "a": 19.257, "b": 5.683, "c": 5.691, "β": 107.11}, "minus_measured": {"volume": -0.06, "a": -0.024, "b": 0.035, "c": -0.004, "β": 1.46}, "volume_above_measured_percent": -0.3}], "meta-GGAs": [{"method": "LAK", "program": "VASP 6.6.1", "values": {"volume": 19.92, "a": 19.825, "b": 5.749, "c": 5.803, "β": 105.44}, "minus_measured": {"volume": 1.26, "a": 0.544, "b": 0.101, "c": 0.108, "β": -0.21}, "volume_above_measured_percent": 6.7}, {"method": "MS2", "program": "VASP 6.6.1", "values": {"volume": 18.68, "a": 19.211, "b": 5.684, "c": 5.701, "β": 106.29}, "minus_measured": {"volume": 0.02, "a": -0.07, "b": 0.036, "c": 0.006, "β": 0.64}, "volume_above_measured_percent": 0.1}, {"method": "revTPSS", "program": "VASP 6.6.1", "values": {"volume": 18.72, "a": 19.257, "b": 5.693, "c": 5.7, "β": 106.5}, "minus_measured": {"volume": 0.06, "a": -0.024, "b": 0.045, "c": 0.005, "β": 0.85}, "volume_above_measured_percent": 0.3}, {"method": "r²SCAN", "program": "our DFT code", "values": {"volume": 19.09, "a": 19.452, "b": 5.692, "c": 5.73, "β": 105.69}, "minus_measured": {"volume": 0.43, "a": 0.171, "b": 0.044, "c": 0.035, "β": 0.04}, "volume_above_measured_percent": 2.3, "vCPU_hours": 0.12, "longest_run": "Our DFT code, r²SCAN relaxation (16 atoms, 36 k-points, 8 steps): 24 s on 4 vCPUs (Intel Xeon 6975P-C)"}, {"method": "r²SCAN", "program": "VASP 6.6.1", "values": {"volume": 19.1, "a": 19.45, "b": 5.697, "c": 5.732, "β": 105.78}, "minus_measured": {"volume": 0.44, "a": 0.169, "b": 0.049, "c": 0.037, "β": 0.13}, "volume_above_measured_percent": 2.3}, {"method": "r²SCAN", "program": "ABINIT 10.8.3", "values": {"volume": 19.1, "a": 19.464, "b": 5.69, "c": 5.731, "β": 105.69}, "minus_measured": {"volume": 0.44, "a": 0.183, "b": 0.042, "c": 0.036, "β": 0.04}, "volume_above_measured_percent": 2.3}, {"method": "r²SCAN+D3", "program": "our DFT code", "values": {"volume": 18.62, "a": 19.257, "b": 5.656, "c": 5.689, "β": 105.88}, "minus_measured": {"volume": -0.04, "a": -0.024, "b": 0.008, "c": -0.006, "β": 0.23}, "volume_above_measured_percent": -0.2, "vCPU_hours": 0.21, "longest_run": "Our DFT code, r²SCAN+D3 single point with band energies (16 atoms, 32 k-points, bands at 85 k-points): 17 s on 16 vCPUs (AMD EPYC)"}, {"method": "r²SCAN+D4", "program": "our DFT code", "values": {"volume": 18.72, "a": 19.303, "b": 5.663, "c": 5.697, "β": 105.81}, "minus_measured": {"volume": 0.06, "a": 0.022, "b": 0.015, "c": 0.002, "β": 0.16}, "volume_above_measured_percent": 0.3, "vCPU_hours": 0.25, "longest_run": "Our DFT code, r²SCAN+D4 relaxation (16 atoms, 128 k-points, 2 steps): 19 s on 16 vCPUs (AMD EPYC)"}, {"method": "r²SCAN+rVV10", "program": "our DFT code", "values": {"volume": 18.51, "a": 19.224, "b": 5.647, "c": 5.676, "β": 105.95}, "minus_measured": {"volume": -0.15, "a": -0.057, "b": -0.001, "c": -0.019, "β": 0.3}, "volume_above_measured_percent": -0.8, "vCPU_hours": 0.29, "longest_run": "Our DFT code, r²SCAN+rVV10 single point with band energies (16 atoms, 32 k-points, bands at 85 k-points): 23 s on 16 vCPUs (AMD EPYC)"}, {"method": "SCAN", "program": "VASP 6.6.1", "values": {"volume": 18.77, "a": 19.254, "b": 5.686, "c": 5.706, "β": 106}, "minus_measured": {"volume": 0.11, "a": -0.027, "b": 0.038, "c": 0.011, "β": 0.35}, "volume_above_measured_percent": 0.6}], "hybrid functionals": [{"method": "B3LYP", "program": "our DFT code", "values": {"volume": 20.54, "a": 20.049, "b": 5.809, "c": 5.871, "β": 106}, "minus_measured": {"volume": 1.88, "a": 0.768, "b": 0.161, "c": 0.176, "β": 0.35}, "volume_above_measured_percent": 10.1, "vCPU_hours": 0.47, "longest_run": "Our DFT code, B3LYP relaxation (16 atoms, 9 k-points, 8 steps): 35 s on 16 vCPUs (AMD EPYC)"}, {"method": "HSE06", "program": "our DFT code", "values": {"volume": 19.37, "a": 19.524, "b": 5.714, "c": 5.764, "β": 105.41}, "minus_measured": {"volume": 0.71, "a": 0.243, "b": 0.066, "c": 0.069, "β": -0.24}, "volume_above_measured_percent": 3.8, "vCPU_hours": 0.65, "longest_run": "Our DFT code, HSE06 single point with band energies (16 atoms, 20 k-points, bands at 2 k-points): 50 s on 16 vCPUs (Intel Xeon)"}, {"method": "HSE06", "program": "VASP 6.6.1", "values": {"volume": 19.42, "a": 19.549, "b": 5.718, "c": 5.77, "β": 105.54}, "minus_measured": {"volume": 0.76, "a": 0.268, "b": 0.07, "c": 0.075, "β": -0.11}, "volume_above_measured_percent": 4.0}, {"method": "HSE06+D3", "program": "our DFT code", "values": {"volume": 18.11, "a": 19.017, "b": 5.61, "c": 5.647, "β": 105.89}, "minus_measured": {"volume": -0.55, "a": -0.264, "b": -0.038, "c": -0.048, "β": 0.24}, "volume_above_measured_percent": -3.0, "vCPU_hours": 0.54, "longest_run": "Our DFT code, HSE06+D3 relaxation (16 atoms, 20 k-points, 7 steps): 51 s on 16 vCPUs (AMD EPYC)"}, {"method": "HSEsol", "program": "our DFT code", "values": {"volume": 18.37, "a": 19.142, "b": 5.628, "c": 5.666, "β": 105.61}, "minus_measured": {"volume": -0.29, "a": -0.139, "b": -0.02, "c": -0.029, "β": -0.04}, "volume_above_measured_percent": -1.6, "vCPU_hours": 1.7, "longest_run": "Our DFT code, HSEsol relaxation (16 atoms, 9 k-points, 9 steps): 5.2 min on 16 vCPUs (Intel Xeon)"}, {"method": "PBE0", "program": "our DFT code", "values": {"volume": 19.31, "a": 19.501, "b": 5.708, "c": 5.757, "β": 105.38}, "minus_measured": {"volume": 0.65, "a": 0.22, "b": 0.06, "c": 0.062, "β": -0.27}, "volume_above_measured_percent": 3.5, "vCPU_hours": 0.4, "longest_run": "Our DFT code, PBE0 relaxation (16 atoms, 9 k-points, 7 steps): 32 s on 16 vCPUs (AMD EPYC)"}, {"method": "r²SCAN0", "program": "our DFT code", "values": {"volume": 18.89, "a": 19.408, "b": 5.646, "c": 5.707, "β": 104.81}, "minus_measured": {"volume": 0.23, "a": 0.127, "b": -0.002, "c": 0.012, "β": -0.84}, "volume_above_measured_percent": 1.2, "vCPU_hours": 0.47, "longest_run": "Our DFT code, r²SCAN0 relaxation (16 atoms, 9 k-points, 7 steps): 51 s on 16 vCPUs (AMD EPYC)"}, {"method": "r²SCANh", "program": "our DFT code", "values": {"volume": 19.01, "a": 19.423, "b": 5.675, "c": 5.72, "β": 105.24}, "minus_measured": {"volume": 0.35, "a": 0.142, "b": 0.027, "c": 0.025, "β": -0.41}, "volume_above_measured_percent": 1.9, "vCPU_hours": 0.47, "longest_run": "Our DFT code, r²SCANh relaxation (16 atoms, 9 k-points, 6 steps): 44 s on 16 vCPUs (AMD EPYC)"}]}, "without_a_value": [{"methods": ["r²SCAN-L in VASP"], "why": "Our set-up doesn't run it."}, {"methods": ["OFR2 in VASP"], "why": "Our set-up doesn't run it."}]}